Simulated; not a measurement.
{"formula": "VN", "space_group": "Fm-3m", "property": "cell", "units": {"volume": "Å³ per atom", "a": "Å"}, "notes": ["The measured volume is a single paper's, mostly at room temperature, and other papers' can differ from it by 1 or 2%.", "A calculated cell leaves out zero-point and thermal expansion, unless its method names them.", "The starting structure is a measured one from the Crystallography Open Database, with 2 atoms in the primitive cell.", "The ground states with a U are in PBE+U (U = 2.4 eV on V).", "Each ground state has the lowest of a few collinear magnetic orders, which needn't be the real crystal's.", "A method without structure_from relaxed the crystal itself. Its time sums all of its runs on this crystal, with any search of magnetic orders. A method with structure_from starts from that ground state, whose runs its time leaves out, and so does one with relaxed_again_from, which then relaxes the crystal by its own method. Runs on elements and free atoms, which many crystals share, are mostly left out too. Machines differ, so like runs' times can differ severalfold. K-points are counted before symmetry."], "measured": [{"quantity": "volume", "value": 8.82, "conditions": "at an unlisted temperature", "source": "Sharygin et al., Minerals, 2020; COD 1557477"}, {"quantity": "a", "value": 4.133, "conditions": "at an unlisted temperature", "source": "Sharygin et al., Minerals, 2020; COD 1557477"}], "calculated": {"learned potentials": [{"method": "MACE-MPA-0 (a learned potential that was trained on PBE), at its own relaxed structure and not DFT's", "program": "UPET 0.3.1; MACE 0.3.16; ASE 3.30", "calculation": "a look by learned potentials", "values": {"volume": 8.43}, "minus_measured": {"volume": -0.39}, "vCPU_hours": 0.2, "longest_run": "The learned potentials MACE-MPA-0, PET-MAD, PET-OMat and PET-OMATPES, relaxation in each (22 atoms): 28 s on 4 vCPUs (AMD EPYC)", "time_is_shared_with": ["PET-OMATPES", "PET-OMat"]}, {"method": "PET-OMat (a learned potential that was trained on PBE), at its own relaxed structure and not DFT's", "program": "UPET 0.3.1; MACE 0.3.16; ASE 3.30", "calculation": "a look by learned potentials", "values": {"volume": 8.78}, "minus_measured": {"volume": -0.04}, "vCPU_hours": 0.2, "longest_run": "The learned potentials MACE-MPA-0, PET-MAD, PET-OMat and PET-OMATPES, relaxation in each (22 atoms): 28 s on 4 vCPUs (AMD EPYC)", "time_is_shared_with": ["PET-OMATPES", "MACE-MPA-0"]}, {"method": "PET-OMATPES (a learned potential that was trained on r²SCAN), at its own relaxed structure and not DFT's", "program": "UPET 0.3.1; MACE 0.3.16; ASE 3.30", "calculation": "a look by learned potentials", "values": {"volume": 8.68}, "minus_measured": {"volume": -0.14}, "vCPU_hours": 0.2, "longest_run": "The learned potentials MACE-MPA-0, PET-MAD, PET-OMat and PET-OMATPES, relaxation in each (22 atoms): 28 s on 4 vCPUs (AMD EPYC)", "time_is_shared_with": ["PET-OMat", "MACE-MPA-0"]}], "the local density approximation": [{"method": "LDA", "program": "our DFT code", "values": {"volume": 8.25, "a": 4.042}, "minus_measured": {"volume": -0.57, "a": -0.091}, "volume_above_measured_percent": -6.5, "magnetic_order": "none", "vCPU_hours": 0.092, "longest_run": "Our DFT code, LDA relaxation (2 atoms, 5,488 k-points, spin-polarised, 5 steps): 24 s on 4 vCPUs (Intel Xeon)"}], "GGAs": [{"method": "AM05", "program": "VASP 6.6.1", "values": {"volume": 8.41, "a": 4.067}, "minus_measured": {"volume": -0.41, "a": -0.066}, "volume_above_measured_percent": -4.7, "magnetic_order": "none"}, {"method": "BLYP", "program": "our DFT code", "values": {"volume": 9.12, "a": 4.179}, "minus_measured": {"volume": 0.3, "a": 0.046}, "volume_above_measured_percent": 3.4, "magnetic_order": "antiferromagnetic", "vCPU_hours": 0.23, "longest_run": "Our DFT code, BLYP relaxation (2 atoms, 17×17×17 k-mesh, spin-polarised, 5 steps): 27 s on 4 vCPUs (Intel Xeon)"}, {"method": "PBE", "program": "VASP 6.6.1", "values": {"volume": 8.72, "a": 4.116}, "minus_measured": {"volume": -0.1, "a": -0.017}, "volume_above_measured_percent": -1.2, "magnetic_order": "none"}, {"method": "PBE", "program": "our DFT code", "values": {"volume": 8.72, "a": 4.116}, "minus_measured": {"volume": -0.1, "a": -0.017}, "volume_above_measured_percent": -1.2, "magnetic_order": "none", "vCPU_hours": 0.25, "longest_run": "Our DFT code, PBE single point (8 atoms, 864 k-points, spin-polarised, light settings): 35 s on 4 vCPUs (Intel Xeon)"}, {"method": "PBEsol", "program": "our DFT code", "values": {"volume": 8.45, "a": 4.073}, "minus_measured": {"volume": -0.37, "a": -0.06}, "volume_above_measured_percent": -4.3, "magnetic_order": "none", "vCPU_hours": 0.056, "longest_run": "Our DFT code, PBEsol relaxation (2 atoms, 17×17×17 k-mesh, spin-polarised, 4 steps): 9 s on 4 vCPUs (Intel Xeon)"}, {"method": "PBEsol", "program": "VASP 6.6.1", "values": {"volume": 8.45, "a": 4.073}, "minus_measured": {"volume": -0.37, "a": -0.06}, "volume_above_measured_percent": -4.3, "magnetic_order": "none"}, {"method": "revPBE", "program": "our DFT code", "values": {"volume": 8.89, "a": 4.143}, "minus_measured": {"volume": 0.07, "a": 0.01}, "volume_above_measured_percent": 0.7, "magnetic_order": "antiferromagnetic", "vCPU_hours": 0.24, "longest_run": "Our DFT code, revPBE relaxation (2 atoms, 17×17×17 k-mesh, spin-polarised, 5 steps): 27 s on 4 vCPUs (Intel Xeon)"}, {"method": "RPBE", "program": "our DFT code", "values": {"volume": 8.95, "a": 4.153}, "minus_measured": {"volume": 0.13, "a": 0.02}, "volume_above_measured_percent": 1.4, "magnetic_order": "antiferromagnetic", "vCPU_hours": 0.21, "longest_run": "Our DFT code, RPBE relaxation (2 atoms, 17×17×17 k-mesh, spin-polarised, 4 steps): 19 s on 4 vCPUs (Intel Xeon)"}], "GGAs with dispersion forces": [{"method": "BEEF-vdW", "program": "VASP 6.6.1", "values": {"volume": 8.84, "a": 4.136}, "minus_measured": {"volume": 0.02, "a": 0.003}, "volume_above_measured_percent": 0.2, "magnetic_order": "antiferromagnetic"}, {"method": "optB86b-vdW", "program": "VASP 6.6.1", "values": {"volume": 8.6, "a": 4.097}, "minus_measured": {"volume": -0.22, "a": -0.036}, "volume_above_measured_percent": -2.6, "magnetic_order": "none"}, {"method": "optB88-vdW", "program": "VASP 6.6.1", "values": {"volume": 8.72, "a": 4.116}, "minus_measured": {"volume": -0.1, "a": -0.017}, "volume_above_measured_percent": -1.2, "magnetic_order": "none"}, {"method": "PBE+D3", "program": "our DFT code", "values": {"volume": 8.48, "a": 4.078}, "minus_measured": {"volume": -0.34, "a": -0.055}, "volume_above_measured_percent": -3.9, "magnetic_order": "none", "vCPU_hours": 0.12, "longest_run": "Our DFT code, PBE+D3 single point (4 atoms, 1,728 k-points, spin-polarised, light settings): 23 s on 4 vCPUs (Intel Xeon)"}, {"method": "rev-vdW-DF2", "program": "VASP 6.6.1", "values": {"volume": 8.61, "a": 4.099}, "minus_measured": {"volume": -0.21, "a": -0.034}, "volume_above_measured_percent": -2.5, "magnetic_order": "none"}, {"method": "revPBE+D3", "program": "our DFT code", "values": {"volume": 8.36, "a": 4.059}, "minus_measured": {"volume": -0.46, "a": -0.074}, "volume_above_measured_percent": -5.3, "magnetic_order": "none", "vCPU_hours": 0.1, "longest_run": "Our DFT code, revPBE+D3 relaxation (4 atoms, 1,134 k-points, spin-polarised, 4 steps): 16 s on 4 vCPUs (Intel Xeon)"}, {"method": "rVV10", "program": "VASP 6.6.1", "values": {"volume": 8.98, "a": 4.157}, "minus_measured": {"volume": 0.16, "a": 0.024}, "volume_above_measured_percent": 1.7, "magnetic_order": "antiferromagnetic"}, {"method": "vdW-DF-cx", "program": "VASP 6.6.1", "values": {"volume": 8.51, "a": 4.084}, "minus_measured": {"volume": -0.31, "a": -0.049}, "volume_above_measured_percent": -3.5, "magnetic_order": "none"}, {"method": "vdW-DF2", "program": "VASP 6.6.1", "values": {"volume": 9.44, "a": 4.227}, "minus_measured": {"volume": 0.62, "a": 0.094}, "volume_above_measured_percent": 7.0, "magnetic_order": "antiferromagnetic"}, {"method": "vdW-DF3-opt2", "program": "VASP 6.6.1", "values": {"volume": 8.58, "a": 4.094}, "minus_measured": {"volume": -0.24, "a": -0.039}, "volume_above_measured_percent": -2.8, "magnetic_order": "none"}], "meta-GGAs": [{"method": "LAK", "program": "VASP 6.6.1", "values": {"volume": 9.26, "a": 4.2}, "minus_measured": {"volume": 0.44, "a": 0.067}, "volume_above_measured_percent": 4.9, "magnetic_order": "antiferromagnetic"}, {"method": "MS2", "program": "VASP 6.6.1", "notes": ["In our tests on magnetic metals, MS2's runs in VASP on one structure settled in states up to 0.17 eV per atom apart."], "values": {"volume": 8.94, "a": 4.15}, "minus_measured": {"volume": 0.12, "a": 0.017}, "volume_above_measured_percent": 1.3, "magnetic_order": "antiferromagnetic"}, {"method": "revTPSS", "program": "VASP 6.6.1", "values": {"volume": 8.68, "a": 4.11}, "minus_measured": {"volume": -0.14, "a": -0.023}, "volume_above_measured_percent": -1.7, "magnetic_order": "antiferromagnetic"}, {"method": "r²SCAN", "program": "our DFT code", "values": {"volume": 8.92, "a": 4.148}, "minus_measured": {"volume": 0.1, "a": 0.015}, "volume_above_measured_percent": 1.1, "magnetic_order": "antiferromagnetic", "vCPU_hours": 1.9, "longest_run": "Our DFT code, r²SCAN relaxation (8 atoms, 3,456 k-points, spin-polarised, 8 steps): 1.8 min on 16 vCPUs (AMD EPYC)"}, {"method": "r²SCAN", "program": "VASP 6.6.1", "values": {"volume": 8.94, "a": 4.151}, "minus_measured": {"volume": 0.12, "a": 0.018}, "volume_above_measured_percent": 1.3, "magnetic_order": "antiferromagnetic"}, {"method": "r²SCAN", "program": "ABINIT 10.8.3", "values": {"volume": 9.01, "a": 4.161}, "minus_measured": {"volume": 0.19, "a": 0.028}, "volume_above_measured_percent": 2.1, "magnetic_order": "antiferromagnetic"}, {"method": "r²SCAN+D3", "program": "our DFT code", "values": {"volume": 8.79, "a": 4.128}, "minus_measured": {"volume": -0.03, "a": -0.005}, "volume_above_measured_percent": -0.4, "magnetic_order": "antiferromagnetic", "vCPU_hours": 4.3, "longest_run": "Our DFT code, r²SCAN+D3 relaxation (8 atoms, 3,456 k-points, spin-polarised, 7 steps): 5.9 min on 16 vCPUs (Intel Xeon)"}, {"method": "r²SCAN+D4", "program": "our DFT code", "values": {"volume": 8.83, "a": 4.133}, "minus_measured": {"volume": 0.01, "a": 0.0}, "volume_above_measured_percent": 0.0, "magnetic_order": "antiferromagnetic", "vCPU_hours": 2.2, "longest_run": "Our DFT code, r²SCAN+D4 relaxation (8 atoms, 3,456 k-points, spin-polarised, 8 steps): 2.9 min on 16 vCPUs (AMD EPYC)"}, {"method": "r²SCAN+rVV10", "program": "our DFT code", "values": {"volume": 8.86, "a": 4.138}, "minus_measured": {"volume": 0.04, "a": 0.005}, "volume_above_measured_percent": 0.4, "magnetic_order": "antiferromagnetic", "vCPU_hours": 4.5, "longest_run": "Our DFT code, r²SCAN+rVV10 relaxation (8 atoms, 588 k-points, spin-polarised, 9 steps): 5.7 min on 16 vCPUs (Intel Xeon)"}, {"method": "r²SCAN-L", "program": "VASP 6.6.1", "values": {"volume": 8.9, "a": 4.145}, "minus_measured": {"volume": 0.08, "a": 0.012}, "volume_above_measured_percent": 0.9, "magnetic_order": "antiferromagnetic"}, {"method": "SCAN", "program": "VASP 6.6.1", "values": {"volume": 8.94, "a": 4.151}, "minus_measured": {"volume": 0.12, "a": 0.018}, "volume_above_measured_percent": 1.3, "magnetic_order": "antiferromagnetic"}, {"method": "r²SCAN, at 300 K with vibrations", "program": "Our DFT code; the learned potential PET-OMat; the learned potential PET-OMAD; the learned potential PET-MAD", "structure_from": "r²SCAN", "calculation": "quasi-harmonic phonons", "magnetic_order_of_its_ground_state": "antiferromagnetic", "values": {"volume": 9.0}, "details": {"volume": "and 8.92 without them"}, "minus_measured": {"volume": 0.18}, "vCPU_hours": 21, "longest_run": "Our DFT code, r²SCAN single point (12 atoms, 280 k-points, spin-polarised): 3.0 min on 16 vCPUs (Intel Xeon)"}], "functionals with a Hubbard U": [{"method": "PBE+U", "program": "our DFT code", "values": {"volume": 9.46}, "minus_measured": {"volume": 0.64}, "volume_above_measured_percent": 7.2, "magnetic_order": "antiferromagnetic", "vCPU_hours": 2.3, "longest_run": "Our DFT code, PBE+U relaxation (4 atoms, 5,632 k-points, spin-polarised, 4 steps): 85 s on 16 vCPUs (Intel Xeon)", "notes_on_the_results": {"notes": ["Its relaxed structure has space group I4/mmm."]}}], "hybrid functionals": [{"method": "B3LYP", "program": "our DFT code", "values": {"volume": 9.41}, "minus_measured": {"volume": 0.59}, "volume_above_measured_percent": 6.6, "magnetic_order": "antiferromagnetic", "vCPU_hours": 42, "longest_run": "Our DFT code, B3LYP single point (4 atoms, 1,728 k-points, spin-polarised): 28 min on 16 vCPUs (AMD EPYC)", "notes_on_the_results": {"notes": ["Its relaxed structure has space group I4/mmm."]}}, {"method": "HSE06", "program": "our DFT code", "values": {"volume": 9.14, "a": 4.182}, "minus_measured": {"volume": 0.32, "a": 0.049}, "volume_above_measured_percent": 3.6, "magnetic_order": "antiferromagnetic", "vCPU_hours": 91, "longest_run": "Our DFT code, HSE06 single point with band energies (8 atoms, 245 k-points, bands at 2 k-points, spin-polarised): 1.9 h on 16 vCPUs (Intel Xeon)"}, {"method": "HSE06+D3", "program": "our DFT code", "values": {"volume": 8.81, "a": 4.131}, "minus_measured": {"volume": -0.01, "a": -0.002}, "volume_above_measured_percent": -0.1, "magnetic_order": "antiferromagnetic", "vCPU_hours": 255, "longest_run": "Our DFT code, HSE06+D3 single point (4 atoms, 1,728 k-points, spin-polarised): 6.7 h on 16 vCPUs (AMD EPYC)"}, {"method": "HSEsol", "program": "our DFT code", "values": {"volume": 8.9, "a": 4.144}, "minus_measured": {"volume": 0.08, "a": 0.011}, "volume_above_measured_percent": 0.8, "magnetic_order": "antiferromagnetic", "vCPU_hours": 159, "longest_run": "Our DFT code, HSEsol single point with band energies (8 atoms, 245 k-points, bands at 2 k-points, spin-polarised): 3.9 h on 16 vCPUs (Intel Xeon)"}, {"method": "PBE0", "program": "our DFT code", "values": {"volume": 9.15, "a": 4.183}, "minus_measured": {"volume": 0.33, "a": 0.05}, "volume_above_measured_percent": 3.7, "magnetic_order": "antiferromagnetic", "vCPU_hours": 164, "longest_run": "Our DFT code, PBE0 single point with band energies (8 atoms, 245 k-points, bands at 8 k-points, spin-polarised): 3.0 h on 16 vCPUs (AMD EPYC)"}, {"method": "r²SCAN0", "program": "our DFT code", "values": {"volume": 9.23, "a": 4.196}, "minus_measured": {"volume": 0.41, "a": 0.063}, "volume_above_measured_percent": 4.6, "magnetic_order": "antiferromagnetic", "vCPU_hours": 251, "longest_run": "Our DFT code, r²SCAN0 single point (4 atoms, 1,728 k-points, spin-polarised): 14 h on 16 vCPUs (Intel Xeon)"}, {"method": "r²SCANh", "program": "our DFT code", "values": {"volume": 9.13}, "minus_measured": {"volume": 0.31}, "volume_above_measured_percent": 3.4, "magnetic_order": "antiferromagnetic", "vCPU_hours": 256, "longest_run": "Our DFT code, r²SCANh single point, stopped by an error (4 atoms, 1,728 k-points, spin-polarised): 4.6 h on 16 vCPUs (AMD EPYC)", "notes_on_the_results": {"notes": ["Its relaxed structure has space group I4/mmm."]}}]}, "without_a_value": [{"methods": ["AFQMC on the volume, on r²SCAN in our DFT code"], "why": "Our set-up doesn't run it: As it's set up here, AFQMC walks closed shells at one k-point, so it takes only an insulator without moments, and this crystal isn't one."}]}